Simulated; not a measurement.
{"formula": "Na2WO4", "space_group": "Fd-3m", "property": "permittivity and refractive index", "units": {}, "notes": ["A static permittivity can change greatly with temperature where a phonon is soft.", "An index that is measured with visible or near-infrared light lies above its long-wavelength limit, and the more so the nearer the light is to the gap.", "The starting structure is a measured one from the Crystallography Open Database, with 14 atoms in the primitive cell.", "The ground states with a U are in PBE+U (U = 6.2 eV on W).", "A method without structure_from relaxed the crystal itself. Its time sums all of its runs on this crystal, with any search of magnetic orders. A method with structure_from starts from that ground state, whose runs its time leaves out, and so does one with relaxed_again_from, which then relaxes the crystal by its own method. Runs on elements and free atoms, which many crystals share, are mostly left out too. Machines differ, so like runs' times can differ severalfold. K-points are counted before symmetry."], "notes_on_several_methods": [{"methods": ["B3LYP", "HSE06", "HSE06+D3", "HSEsol", "PBE0", "r²SCAN0", "r²SCANh"], "note": "The force constants come from a coarser k-mesh than usual, and are corrected by the change that r²SCAN shows between the two."}], "measured": [{"quantity": "static permittivity", "value": 5.6, "conditions": "at 13.1 GHz, by microwave dielectric measurement, on a sintered ceramic", "source": "Yuan et al., Journal of the American Ceramic Society, 2018"}, {"quantity": "refractive index", "value": 1.679, "conditions": "for white light, by immersing grains in oils, on a powder", "source": "Swanson et al., NBS Monograph 25, Section 1, 1962"}], "calculated": {"the local density approximation": [{"method": "LDA", "program": "our DFT code", "structure_from": "LDA", "calculation": "the dielectric response", "qualified_as": {"refractive index": "of the electrons alone, at long wavelengths; not at the measured wavelength"}, "values": {"static permittivity": 5.66, "refractive index": 1.72}, "minus_measured": {"static permittivity": 0.06}, "vCPU_hours": 0.051, "longest_run": "Our DFT code, LDA DFPT Γ-point phonons, permittivity and Born charges with their ground state (14 atoms, 4×4×4 k-mesh): 46 s on 4 vCPUs (AMD EPYC)"}], "GGAs": [{"method": "BLYP", "program": "our DFT code", "structure_from": "BLYP", "calculation": "the dielectric response", "qualified_as": {"refractive index": "of the electrons alone, at long wavelengths; not at the measured wavelength"}, "values": {"static permittivity": 6.63, "refractive index": 1.66}, "minus_measured": {"static permittivity": 1.03}, "vCPU_hours": 0.11, "longest_run": "Our DFT code, BLYP DFPT Γ-point phonons, permittivity and Born charges with their ground state (14 atoms, 4×4×4 k-mesh): 1.7 min on 4 vCPUs (Intel Xeon)"}, {"method": "PBE", "program": "our DFT code", "structure_from": "PBE", "calculation": "the dielectric response", "qualified_as": {"refractive index": "of the electrons alone, at long wavelengths; not at the measured wavelength"}, "values": {"static permittivity": 6.42, "refractive index": 1.67}, "minus_measured": {"static permittivity": 0.82}, "vCPU_hours": 0.061, "longest_run": "Our DFT code, PBE DFPT Γ-point phonons, permittivity and Born charges with their ground state (14 atoms, 4×4×4 k-mesh): 55 s on 4 vCPUs (AMD EPYC)"}, {"method": "PBEsol", "program": "our DFT code", "structure_from": "PBEsol", "calculation": "the dielectric response", "qualified_as": {"refractive index": "of the electrons alone, at long wavelengths; not at the measured wavelength"}, "values": {"static permittivity": 6.09, "refractive index": 1.69}, "minus_measured": {"static permittivity": 0.49}, "vCPU_hours": 0.056, "longest_run": "Our DFT code, PBEsol DFPT Γ-point phonons, permittivity and Born charges with their ground state (14 atoms, 4×4×4 k-mesh): 50 s on 4 vCPUs (AMD EPYC)"}, {"method": "revPBE", "program": "our DFT code", "structure_from": "revPBE", "calculation": "the dielectric response", "qualified_as": {"refractive index": "of the electrons alone, at long wavelengths; not at the measured wavelength"}, "values": {"static permittivity": 7.08, "refractive index": 1.64}, "minus_measured": {"static permittivity": 1.48}, "vCPU_hours": 0.073, "longest_run": "Our DFT code, revPBE DFPT Γ-point phonons, permittivity and Born charges with their ground state (14 atoms, 4×4×4 k-mesh): 66 s on 4 vCPUs (AMD EPYC)"}, {"method": "RPBE", "program": "our DFT code", "structure_from": "RPBE", "calculation": "the dielectric response", "qualified_as": {"refractive index": "of the electrons alone, at long wavelengths; not at the measured wavelength"}, "values": {"static permittivity": 7.15, "refractive index": 1.64}, "minus_measured": {"static permittivity": 1.55}, "vCPU_hours": 0.068, "longest_run": "Our DFT code, RPBE DFPT Γ-point phonons, permittivity and Born charges with their ground state (14 atoms, 4×4×4 k-mesh): 61 s on 4 vCPUs (AMD EPYC)"}], "GGAs with dispersion forces": [{"method": "PBE+D3", "program": "our DFT code", "structure_from": "PBE+D3", "calculation": "the dielectric response", "qualified_as": {"refractive index": "of the electrons alone, at long wavelengths; not at the measured wavelength"}, "values": {"static permittivity": 5.87, "refractive index": 1.68}, "minus_measured": {"static permittivity": 0.27}, "vCPU_hours": 0.061, "longest_run": "Our DFT code, PBE+D3 DFPT Γ-point phonons, permittivity and Born charges with their ground state (14 atoms, 4×4×4 k-mesh): 55 s on 4 vCPUs (AMD EPYC)"}, {"method": "revPBE+D3", "program": "our DFT code", "structure_from": "revPBE+D3", "calculation": "the dielectric response", "qualified_as": {"refractive index": "of the electrons alone, at long wavelengths; not at the measured wavelength"}, "values": {"static permittivity": 5.8, "refractive index": 1.67}, "minus_measured": {"static permittivity": 0.2}, "vCPU_hours": 0.064, "longest_run": "Our DFT code, revPBE+D3 DFPT Γ-point phonons, permittivity and Born charges with their ground state (14 atoms, 4×4×4 k-mesh): 58 s on 4 vCPUs (AMD EPYC)"}], "meta-GGAs": [{"method": "r²SCAN", "program": "our DFT code", "structure_from": "r²SCAN", "calculation": "the dielectric response", "qualified_as": {"refractive index": "of the electrons alone, at long wavelengths; not at the measured wavelength"}, "values": {"static permittivity": 5.64, "refractive index": 1.65}, "minus_measured": {"static permittivity": 0.04}, "vCPU_hours": 0.33, "longest_run": "Our DFT code, r²SCAN DFPT Γ-point phonons, permittivity and Born charges with their ground state (14 atoms, 4×4×4 k-mesh): 74 s on 16 vCPUs (Intel Xeon)"}, {"method": "r²SCAN", "program": "VASP 6.6.1", "structure_from": "r²SCAN", "calculation": "the dielectric response", "qualified_as": {"refractive index": "of the electrons alone, at long wavelengths; not at the measured wavelength"}, "notes": ["VASP calculated the response to a field from finite fields, and the vibrations at Γ from displacements in r²SCAN, for the crystal as our DFT code relaxed it."], "values": {"static permittivity": 5.54, "refractive index": 1.65}, "minus_measured": {"static permittivity": -0.06}}, {"method": "r²SCAN+D3", "program": "our DFT code", "structure_from": "r²SCAN+D3", "calculation": "the dielectric response", "qualified_as": {"refractive index": "of the electrons alone, at long wavelengths; not at the measured wavelength"}, "values": {"static permittivity": 5.45, "refractive index": 1.66}, "minus_measured": {"static permittivity": -0.15}, "vCPU_hours": 0.29, "longest_run": "Our DFT code, r²SCAN+D3 DFPT Γ-point phonons, permittivity and Born charges with their ground state (14 atoms, 4×4×4 k-mesh): 66 s on 16 vCPUs (Intel Xeon)"}, {"method": "r²SCAN+D4", "program": "our DFT code", "structure_from": "r²SCAN+D4", "calculation": "the dielectric response", "values": {"static permittivity": 5.54}, "minus_measured": {"static permittivity": -0.06}, "vCPU_hours": 0.26, "longest_run": "Our DFT code, r²SCAN+D4 finite-difference Γ-point phonons with their ground state (14 atoms, 4×4×4 k-mesh): 48 s on 16 vCPUs (Intel Xeon)", "time_is_shared_with": ["r²SCAN, of the electrons alone, at long wavelengths"]}, {"method": "r²SCAN+rVV10", "program": "our DFT code", "structure_from": "r²SCAN+rVV10", "calculation": "the dielectric response", "values": {"static permittivity": 5.44}, "minus_measured": {"static permittivity": -0.16}, "vCPU_hours": 0.7, "longest_run": "Our DFT code, r²SCAN+rVV10 finite-difference Γ-point phonons with their ground state (14 atoms, 4×4×4 k-mesh): 2.5 min on 16 vCPUs (AMD EPYC)", "time_is_shared_with": ["r²SCAN, of the electrons alone, at long wavelengths"]}, {"method": "r²SCAN, of the electrons alone, at long wavelengths", "program": "our DFT code", "structure_from": "r²SCAN+rVV10", "calculation": "the dielectric response", "qualified_as": {"refractive index": "not at the measured wavelength"}, "values": {"refractive index": 1.66}, "vCPU_hours": 0.7, "longest_run": "Our DFT code, r²SCAN+rVV10 finite-difference Γ-point phonons with their ground state (14 atoms, 4×4×4 k-mesh): 2.5 min on 16 vCPUs (AMD EPYC)", "time_is_shared_with": ["r²SCAN+rVV10"]}, {"method": "r²SCAN, of the electrons alone, at long wavelengths", "program": "our DFT code", "structure_from": "r²SCAN+D4", "calculation": "the dielectric response", "qualified_as": {"refractive index": "not at the measured wavelength"}, "values": {"refractive index": 1.66}, "vCPU_hours": 0.26, "longest_run": "Our DFT code, r²SCAN+D4 finite-difference Γ-point phonons with their ground state (14 atoms, 4×4×4 k-mesh): 48 s on 16 vCPUs (Intel Xeon)", "time_is_shared_with": ["r²SCAN+D4"]}], "functionals with a Hubbard U": [{"method": "PBE+U", "program": "our DFT code", "structure_from": "PBE+U", "calculation": "the dielectric response", "qualified_as": {"refractive index": "of the electrons alone, at long wavelengths; not at the measured wavelength"}, "values": {"static permittivity": 6.51, "refractive index": 1.67}, "minus_measured": {"static permittivity": 0.91}, "vCPU_hours": 0.14, "longest_run": "Our DFT code, PBE+U DFPT Γ-point phonons, permittivity and Born charges with their ground state (14 atoms, 4×4×4 k-mesh): 2.1 min on 4 vCPUs (Intel Xeon)"}], "hybrid functionals": [{"method": "B3LYP", "program": "our DFT code", "structure_from": "B3LYP", "calculation": "the dielectric response", "qualified_as": {"refractive index": "of the electrons alone, at long wavelengths; not at the measured wavelength"}, "values": {"static permittivity": 6.22, "refractive index": 1.62}, "minus_measured": {"static permittivity": 0.62}, "vCPU_hours": 0.97, "longest_run": "Our DFT code, B3LYP DFPT Γ-point phonons with their ground state (14 atoms, 3×3×3 k-mesh): 1.8 min on 16 vCPUs (AMD EPYC)"}, {"method": "HSE06", "program": "our DFT code", "structure_from": "HSE06", "calculation": "the dielectric response", "qualified_as": {"refractive index": "of the electrons alone, at long wavelengths; not at the measured wavelength"}, "values": {"static permittivity": 6.1, "refractive index": 1.62}, "minus_measured": {"static permittivity": 0.5}, "vCPU_hours": 1.8, "longest_run": "Our DFT code, HSE06 DFPT Γ-point phonons with their ground state (14 atoms, 3×3×3 k-mesh): 4.7 min on 16 vCPUs (Intel Xeon)"}, {"method": "HSE06+D3", "program": "our DFT code", "structure_from": "HSE06+D3", "calculation": "the dielectric response", "qualified_as": {"refractive index": "of the electrons alone, at long wavelengths; not at the measured wavelength"}, "values": {"static permittivity": 5.52, "refractive index": 1.64}, "minus_measured": {"static permittivity": -0.08}, "vCPU_hours": 0.95, "longest_run": "Our DFT code, HSE06+D3 DFPT Γ-point phonons with their ground state (14 atoms, 3×3×3 k-mesh): 2.0 min on 16 vCPUs (AMD EPYC)"}, {"method": "HSEsol", "program": "our DFT code", "structure_from": "HSEsol", "calculation": "the dielectric response", "qualified_as": {"refractive index": "of the electrons alone, at long wavelengths; not at the measured wavelength"}, "values": {"static permittivity": 5.89, "refractive index": 1.64}, "minus_measured": {"static permittivity": 0.29}, "vCPU_hours": 1.0, "longest_run": "Our DFT code, HSEsol DFPT Γ-point phonons with their ground state (14 atoms, 3×3×3 k-mesh): 2.3 min on 16 vCPUs (AMD EPYC)"}, {"method": "PBE0", "program": "our DFT code", "structure_from": "PBE0", "calculation": "the dielectric response", "qualified_as": {"refractive index": "of the electrons alone, at long wavelengths; not at the measured wavelength"}, "values": {"static permittivity": 6.09, "refractive index": 1.62}, "minus_measured": {"static permittivity": 0.49}, "vCPU_hours": 0.7, "longest_run": "Our DFT code, PBE0 DFPT Γ-point phonons with their ground state (14 atoms, 3×3×3 k-mesh): 90 s on 16 vCPUs (AMD EPYC)"}, {"method": "r²SCAN0", "program": "our DFT code", "structure_from": "r²SCAN0", "calculation": "the dielectric response", "qualified_as": {"refractive index": "of the electrons alone, at long wavelengths; not at the measured wavelength"}, "values": {"static permittivity": 5.6, "refractive index": 1.62}, "minus_measured": {"static permittivity": 0.0}, "vCPU_hours": 1.2, "longest_run": "Our DFT code, r²SCAN0 DFPT Γ-point phonons with their ground state (14 atoms, 3×3×3 k-mesh): 2.4 min on 16 vCPUs (AMD EPYC)"}, {"method": "r²SCANh", "program": "our DFT code", "structure_from": "r²SCANh", "calculation": "the dielectric response", "qualified_as": {"refractive index": "of the electrons alone, at long wavelengths; not at the measured wavelength"}, "values": {"static permittivity": 5.62, "refractive index": 1.64}, "minus_measured": {"static permittivity": 0.02}, "vCPU_hours": 0.84, "longest_run": "Our DFT code, r²SCANh DFPT Γ-point phonons with their ground state (14 atoms, 3×3×3 k-mesh): 1.9 min on 16 vCPUs (AMD EPYC)"}]}}